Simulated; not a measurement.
{"formula": "PtPb", "space_group": "P6_3/mmc", "property": "formation and cohesive energy", "units": {"formation energy": "eV per atom", "cohesive energy": "eV per atom"}, "notes": ["A measured enthalpy of formation is usually for about 298 K, and from the elements in their standard states. It includes zero-point motion and the heat that the compound and its elements take up from 0 K, which a calculated formation energy leaves out.", "The starting structure is a calculated one from the Materials Project, with 4 atoms in the primitive cell.", "A method without structure_from relaxed the crystal itself. Its time sums all of its runs on this crystal, with any search of magnetic orders. A method with structure_from starts from that ground state, whose runs its time leaves out, and so does one with relaxed_again_from, which then relaxes the crystal by its own method. Runs on elements and free atoms, which many crystals share, are mostly left out too. Machines differ, so like runs' times can differ severalfold. K-points are counted before symmetry."], "measured": [{"quantity": "enthalpy of formation", "value": -0.36, "conditions": "give or take 0.034, by direct synthesis calorimetry, taken here to be of the form with space group P6_3/mmc", "source": "Meschel et al., Journal of Alloys and Compounds, 2015"}, {"quantity": "cohesive energy", "value": 4.3, "conditions": "as an enthalpy, which we made from the first enthalpy of formation above and the elements' measured enthalpies of atomisation at 298 K", "source": "for the elements, Li, A Compendium of Geochemistry, 2000, Table I-2, mostly from the NBS tables of 1982; Cox et al., CODATA Key Values for Thermodynamics, 1989", "remark": "Vibrations, and the free atoms' spin–orbit coupling, usually put such a value below the cohesive energy that is calculated without them, most of all with light or with heavy elements."}], "calculated": {"learned potentials": [{"method": "MACE-MPA-0 (a learned potential that was trained on PBE), at its own relaxed structure and not DFT's", "program": "UPET 0.3.1; MACE 0.3.16; ASE 3.30", "values": {"formation energy": -0.247}, "minus_measured": {"formation energy": 0.113}, "vCPU_hours": 0.3, "longest_run": "The learned potentials MACE-MPA-0, PET-MAD, PET-OMat and PET-OMATPES, relaxation in each (20 atoms): 38 s on 4 vCPUs (AMD EPYC)", "time_is_shared_with": ["PET-MAD", "PET-OMATPES", "PET-OMat"]}, {"method": "PET-MAD (a learned potential that was trained on r²SCAN), at its own relaxed structure and not DFT's", "program": "UPET 0.3.1; MACE 0.3.16; ASE 3.30", "values": {"formation energy": -0.3}, "minus_measured": {"formation energy": 0.06}, "vCPU_hours": 0.3, "longest_run": "The learned potentials MACE-MPA-0, PET-MAD, PET-OMat and PET-OMATPES, relaxation in each (20 atoms): 38 s on 4 vCPUs (AMD EPYC)", "time_is_shared_with": ["PET-OMATPES", "PET-OMat", "MACE-MPA-0"]}, {"method": "PET-OMat (a learned potential that was trained on PBE), at its own relaxed structure and not DFT's", "program": "UPET 0.3.1; MACE 0.3.16; ASE 3.30", "values": {"formation energy": -0.235}, "minus_measured": {"formation energy": 0.125}, "vCPU_hours": 0.3, "longest_run": "The learned potentials MACE-MPA-0, PET-MAD, PET-OMat and PET-OMATPES, relaxation in each (20 atoms): 38 s on 4 vCPUs (AMD EPYC)", "time_is_shared_with": ["PET-MAD", "PET-OMATPES", "MACE-MPA-0"]}, {"method": "PET-OMATPES (a learned potential that was trained on r²SCAN), at its own relaxed structure and not DFT's", "program": "UPET 0.3.1; MACE 0.3.16; ASE 3.30", "values": {"formation energy": -0.316}, "minus_measured": {"formation energy": 0.044}, "vCPU_hours": 0.3, "longest_run": "The learned potentials MACE-MPA-0, PET-MAD, PET-OMat and PET-OMATPES, relaxation in each (20 atoms): 38 s on 4 vCPUs (AMD EPYC)", "time_is_shared_with": ["PET-MAD", "PET-OMat", "MACE-MPA-0"]}], "the local density approximation": [{"method": "LDA", "program": "our DFT code", "notes": ["Its PAW files were made for PBE, and in tests two programs' LDA formation energies typically differed by 0.01 eV per atom, and by 0.02 in oxides."], "values": {"formation energy": -0.225}, "minus_measured": {"formation energy": 0.135}, "vCPU_hours": 0.051, "longest_run": "Our DFT code, LDA relaxation (4 atoms, 3,072 k-points, 5 steps): 14 s on 4 vCPUs (AMD EPYC)"}], "GGAs": [{"method": "AM05", "program": "VASP 6.6.1", "values": {"formation energy": -0.184}, "minus_measured": {"formation energy": 0.176}}, {"method": "BLYP", "program": "our DFT code", "values": {"formation energy": -0.321}, "minus_measured": {"formation energy": 0.039}, "vCPU_hours": 0.092, "longest_run": "Our DFT code, BLYP relaxation (4 atoms, 2,700 k-points, 4 steps): 13 s on 4 vCPUs (AMD EPYC)"}, {"method": "PBE", "program": "VASP 6.6.1", "values": {"formation energy": -0.218}, "minus_measured": {"formation energy": 0.142}}, {"method": "PBE", "program": "our DFT code", "values": {"formation energy": -0.221}, "minus_measured": {"formation energy": 0.139}, "vCPU_hours": 0.046, "longest_run": "Our DFT code, PBE relaxation (4 atoms, 2,700 k-points, 4 steps): 11 s on 4 vCPUs (AMD EPYC)"}, {"method": "PBEsol", "program": "our DFT code", "values": {"formation energy": -0.207}, "minus_measured": {"formation energy": 0.153}, "vCPU_hours": 0.049, "longest_run": "Our DFT code, PBEsol relaxation (4 atoms, 3,072 k-points, 5 steps): 15 s on 4 vCPUs (AMD EPYC)"}, {"method": "PBEsol", "program": "VASP 6.6.1", "values": {"formation energy": -0.204}, "minus_measured": {"formation energy": 0.156}}, {"method": "revPBE", "program": "our DFT code", "values": {"formation energy": -0.222}, "minus_measured": {"formation energy": 0.138}, "vCPU_hours": 0.048, "longest_run": "Our DFT code, revPBE relaxation (4 atoms, 2,700 k-points, 4 steps): 11 s on 4 vCPUs (AMD EPYC)"}, {"method": "RPBE", "program": "our DFT code", "values": {"formation energy": -0.226}, "minus_measured": {"formation energy": 0.134}, "vCPU_hours": 0.048, "longest_run": "Our DFT code, RPBE relaxation (4 atoms, 2,700 k-points, 4 steps): 11 s on 4 vCPUs (AMD EPYC)"}], "GGAs with dispersion forces": [{"method": "BEEF-vdW", "program": "VASP 6.6.1", "values": {"formation energy": -0.205}, "minus_measured": {"formation energy": 0.155}, "notes_on_the_results": {"notes": ["Its formation energy is from fcc Pt (space group Fm-3m, ferromagnetic in BEEF-vdW, unlike the real metal) and fcc Pb (space group Fm-3m)."]}}, {"method": "optB86b-vdW", "program": "VASP 6.6.1", "values": {"formation energy": -0.194}, "minus_measured": {"formation energy": 0.166}}, {"method": "optB88-vdW", "program": "VASP 6.6.1", "values": {"formation energy": -0.228}, "minus_measured": {"formation energy": 0.132}}, {"method": "PBE+D3", "program": "our DFT code", "values": {"formation energy": -0.176}, "minus_measured": {"formation energy": 0.184}, "vCPU_hours": 0.05, "longest_run": "Our DFT code, PBE+D3 relaxation (4 atoms, 3,072 k-points, 5 steps): 13 s on 4 vCPUs (AMD EPYC)"}, {"method": "rev-vdW-DF2", "program": "VASP 6.6.1", "values": {"formation energy": -0.195}, "minus_measured": {"formation energy": 0.165}}, {"method": "revPBE+D3", "program": "our DFT code", "values": {"formation energy": -0.13}, "minus_measured": {"formation energy": 0.23}, "vCPU_hours": 0.051, "longest_run": "Our DFT code, revPBE+D3 relaxation (4 atoms, 3,072 k-points, 5 steps): 15 s on 4 vCPUs (AMD EPYC)"}, {"method": "rVV10", "program": "VASP 6.6.1", "values": {"formation energy": -0.211}, "minus_measured": {"formation energy": 0.149}}, {"method": "vdW-DF-cx", "program": "VASP 6.6.1", "values": {"formation energy": -0.18}, "minus_measured": {"formation energy": 0.18}}, {"method": "vdW-DF2", "program": "VASP 6.6.1", "values": {"formation energy": -0.298}, "minus_measured": {"formation energy": 0.062}}, {"method": "vdW-DF3-opt2", "program": "VASP 6.6.1", "values": {"formation energy": -0.195}, "minus_measured": {"formation energy": 0.165}}, {"method": "BEEF-vdW, with its ensemble's spread", "program": "VASP 6.6.1", "relaxed_again_from": "r²SCAN", "uncertainty_of_the_calculation": {"formation energy": 0.1}, "values": {"formation energy": -0.205}, "minus_measured": {"formation energy": 0.155}}], "meta-GGAs": [{"method": "LAK", "program": "VASP 6.6.1", "notes": ["Its formation energy is from fcc Pt (space group Fm-3m, ferromagnetic in LAK, unlike the real metal) and fcc Pb (space group Fm-3m)."], "values": {"formation energy": -0.236}, "minus_measured": {"formation energy": 0.124}}, {"method": "MS2", "program": "VASP 6.6.1", "values": {"formation energy": -0.215}, "minus_measured": {"formation energy": 0.145}}, {"method": "OFR2", "program": "VASP 6.6.1", "notes": ["In our tests this functional took one or more elements, which it isn't run on, to energies that seem too low by over 0.1 eV per atom. A compound could do the same."], "values": {"formation energy": -0.286}, "minus_measured": {"formation energy": 0.074}}, {"method": "revTPSS", "program": "VASP 6.6.1", "notes": ["In our tests this functional took one or more elements, which it isn't run on, to energies that seem too low by over 0.1 eV per atom. A compound could do the same."], "values": {"formation energy": -0.126}, "minus_measured": {"formation energy": 0.234}}, {"method": "r²SCAN", "program": "our DFT code", "values": {"formation energy": -0.307, "cohesive energy": 4.56}, "minus_measured": {"formation energy": 0.053, "cohesive energy": 0.26}, "vCPU_hours": 0.058, "longest_run": "Our DFT code, r²SCAN single point with band energies (4 atoms, 567 k-points, bands at 201 k-points): 12 s on 4 vCPUs (Intel Xeon Platinum 8259CL)"}, {"method": "r²SCAN", "program": "VASP 6.6.1", "values": {"formation energy": -0.3, "cohesive energy": 4.53}, "minus_measured": {"formation energy": 0.06, "cohesive energy": 0.23}}, {"method": "r²SCAN", "program": "ABINIT 10.8.3", "values": {"formation energy": -0.302}, "minus_measured": {"formation energy": 0.058}}, {"method": "r²SCAN+D3", "program": "our DFT code", "values": {"formation energy": -0.287}, "minus_measured": {"formation energy": 0.073}, "vCPU_hours": 0.069, "longest_run": "Our DFT code, r²SCAN+D3 relaxation (4 atoms, 567 k-points, 5 steps): 10 s on 4 vCPUs (AMD EPYC)"}, {"method": "r²SCAN+D4", "program": "our DFT code", "values": {"formation energy": -0.294}, "minus_measured": {"formation energy": 0.066}, "vCPU_hours": 0.091, "longest_run": "Our DFT code, r²SCAN+D4 relaxation (4 atoms, 567 k-points, 5 steps): 11 s on 4 vCPUs (AMD EPYC)"}, {"method": "r²SCAN+rVV10", "program": "our DFT code", "values": {"formation energy": -0.285, "cohesive energy": 4.9}, "minus_measured": {"formation energy": 0.075, "cohesive energy": 0.6}, "vCPU_hours": 0.11, "longest_run": "Our DFT code, r²SCAN+rVV10 relaxation (4 atoms, 3,072 k-points, 5 steps): 13 s on 16 vCPUs (AMD EPYC)"}, {"method": "r²SCAN-L", "program": "VASP 6.6.1", "notes": ["In our tests this functional took one or more elements, which it isn't run on, to energies that seem too low by over 0.1 eV per atom. A compound could do the same."], "values": {"formation energy": -0.288}, "minus_measured": {"formation energy": 0.072}}, {"method": "SCAN", "program": "VASP 6.6.1", "notes": ["Its formation energy is from fcc Pt (space group Fm-3m, ferromagnetic in SCAN, unlike the real metal) and fcc Pb (space group Fm-3m)."], "values": {"formation energy": -0.264}, "minus_measured": {"formation energy": 0.096}}, {"method": "r²SCAN+rVV10, corrected for spin–orbit coupling", "program": "our DFT code", "structure_from": "r²SCAN+rVV10", "spin_orbit_shift_from": {"formation energy": "r²SCAN+rVV10+SOC in our DFT code", "cohesive energy": "r²SCAN+rVV10+SOC in our DFT code"}, "values": {"formation energy": -0.207}, "minus_measured": {"formation energy": 0.153}, "vCPU_hours": 0.071, "longest_run": "Our DFT code, r²SCAN+rVV10+SOC single point with density of states (4 atoms, 2,156 k-points): 16 s on 16 vCPUs (Intel Xeon)"}, {"method": "r²SCAN, corrected for spin–orbit coupling", "program": "our DFT code", "structure_from": "r²SCAN", "spin_orbit_shift_from": {"formation energy": "r²SCAN+SOC in our DFT code", "cohesive energy": "r²SCAN+SOC in our DFT code"}, "values": {"formation energy": -0.226}, "minus_measured": {"formation energy": 0.134}, "vCPU_hours": 0.062, "longest_run": "Our DFT code, r²SCAN+SOC single point with density of states (4 atoms, 1,859 k-points): 14 s on 16 vCPUs (AMD EPYC)"}], "hybrid functionals": [{"method": "B3LYP", "program": "our DFT code", "values": {"formation energy": -0.413}, "minus_measured": {"formation energy": -0.053}, "vCPU_hours": 1.3, "longest_run": "Our DFT code, B3LYP relaxation (4 atoms, 294 k-points, 5 steps): 2.0 min on 16 vCPUs (Intel Xeon)", "notes_on_the_results": {"notes": ["Its formation energy is from fcc Pt (space group Fm-3m, ferromagnetic in the lowest state that our search found in B3LYP, unlike the real metal) and fcc Pb (space group Fm-3m)."]}}, {"method": "HSE06", "program": "our DFT code", "notes": ["Its formation energy is from fcc Pt (space group Fm-3m, ferromagnetic in the lowest state that our search found in HSE06, unlike the real metal; the moments lower it by about 40 meV per atom) and fcc Pb (space group Fm-3m)."], "values": {"formation energy": -0.35}, "minus_measured": {"formation energy": 0.01}, "vCPU_hours": 1.9, "longest_run": "Our DFT code, HSE06 relaxation (4 atoms, 294 k-points, 6 steps): 2.7 min on 16 vCPUs (Intel Xeon)"}, {"method": "HSE06", "program": "VASP 6.6.1", "notes": ["Its formation energy is from fcc Pt (space group Fm-3m, ferromagnetic in the lowest state that our search found in HSE06, unlike the real metal; the moments lower it by about 40 meV per atom) and fcc Pb (space group Fm-3m)."], "values": {"formation energy": -0.358}, "minus_measured": {"formation energy": 0.002}}, {"method": "HSE06+D3", "program": "our DFT code", "values": {"formation energy": -0.32}, "minus_measured": {"formation energy": 0.04}, "vCPU_hours": 1.1, "longest_run": "Our DFT code, HSE06+D3 relaxation (4 atoms, 294 k-points, 5 steps): 1.7 min on 16 vCPUs (Intel Xeon)", "notes_on_the_results": {"notes": ["Its formation energy is from fcc Pt (space group Fm-3m, ferromagnetic in the lowest state that our search found in HSE06+D3, unlike the real metal; the moments lower it by about 40 meV per atom) and fcc Pb (space group Fm-3m)."]}}, {"method": "HSEsol", "program": "our DFT code", "values": {"formation energy": -0.354}, "minus_measured": {"formation energy": 0.006}, "vCPU_hours": 1.1, "longest_run": "Our DFT code, HSEsol relaxation (4 atoms, 294 k-points, 5 steps): 1.7 min on 16 vCPUs (Intel Xeon)", "notes_on_the_results": {"notes": ["Its formation energy is from fcc Pt (space group Fm-3m, ferromagnetic in the lowest state that our search found in HSEsol, unlike the real metal) and fcc Pb (space group Fm-3m)."]}}, {"method": "PBE0", "program": "our DFT code", "values": {"formation energy": -0.363}, "minus_measured": {"formation energy": -0.003}, "vCPU_hours": 1.5, "longest_run": "Our DFT code, PBE0 relaxation (4 atoms, 294 k-points, 5 steps): 2.0 min on 16 vCPUs (Intel Xeon)", "notes_on_the_results": {"notes": ["Its formation energy is from fcc Pt (space group Fm-3m, ferromagnetic in the lowest state that our search found in PBE0, unlike the real metal) and fcc Pb (space group Fm-3m)."]}}, {"method": "r²SCANh", "program": "our DFT code", "values": {"formation energy": -0.356}, "minus_measured": {"formation energy": 0.004}, "vCPU_hours": 1.3, "longest_run": "Our DFT code, r²SCANh relaxation (4 atoms, 294 k-points, 5 steps): 2.3 min on 16 vCPUs (Intel Xeon)", "notes_on_the_results": {"notes": ["Its formation energy is from fcc Pt (space group Fm-3m, ferromagnetic in the lowest state that our search found in r²SCANh, unlike the real metal) and fcc Pb (space group Fm-3m)."]}}, {"method": "HSE06, corrected for spin–orbit coupling", "program": "our DFT code", "structure_from": "HSE06", "spin_orbit_shift_from": {"formation energy": "r²SCAN+SOC in our DFT code"}, "notes": ["Its formation energy is from fcc Pt (space group Fm-3m, ferromagnetic in the lowest state that our search found in HSE06, unlike the real metal; the moments lower it by about 40 meV per atom) and fcc Pb (space group Fm-3m)."], "values": {"formation energy": -0.27}, "minus_measured": {"formation energy": 0.09}, "vCPU_hours": 0.04, "longest_run": "Our DFT code, r²SCAN+SOC single point with density of states (4 atoms, 2,156 k-points): 9 s on 16 vCPUs (AMD EPYC)"}], "the RPA": [{"method": "RPA", "program": "VASP 6.6.1", "structure_from": "r²SCAN", "uncertainty_of_the_calculation": {"formation energy": 0.03, "cohesive energy": 0.14}, "notes": ["The RPA's orbitals, r²SCAN's and not PBEsol's, were chosen here partly because they matched measured energies and volumes slightly better, in tests that may have included this crystal."], "values": {"formation energy": -0.27, "cohesive energy": 4.56}, "minus_measured": {"formation energy": 0.09, "cohesive energy": 0.26}}]}, "without_a_value": [{"methods": ["AFQMC on cohesion, on r²SCAN in our DFT code"], "why": "Our set-up doesn't run it: As it's set up here, AFQMC walks closed shells at one k-point, so it takes only an insulator without moments, and this crystal isn't one."}, {"methods": ["diffusion Monte Carlo on cohesion, on r²SCAN in our DFT code"], "why": "Our set-up doesn't run it: As it's set up here, diffusion Monte Carlo takes only an insulator without moments, and this crystal isn't one."}]}